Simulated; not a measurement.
{"formula": "NaSmP2S6", "space_group": "P2_1/c", "property": "cell", "units": {"volume": "Å³ per atom", "a": "Å", "b": "Å", "c": "Å", "β": "degrees"}, "notes": ["The measured volume is a single paper's, mostly at room temperature, and other papers' can differ from it by 1 or 2%.", "A calculated cell leaves out zero-point and thermal expansion, unless its method names them.", "The starting structure is a measured one from the Crystallography Open Database, with 40 atoms in the primitive cell.", "Our PAW files hold the 4f electrons of Sm in the core, as those of a trivalent ion, so its 4f moments and levels are left out unless a method treats that shell by name.", "The measured cell has been carried to the calculated one's setting, which needn't be its paper's.", "A method without structure_from relaxed the crystal itself. Its time sums all of its runs on this crystal, with any search of magnetic orders. A method with structure_from starts from that ground state, whose runs its time leaves out, and so does one with relaxed_again_from, which then relaxes the crystal by its own method. Runs on elements and free atoms, which many crystals share, are mostly left out too. Machines differ, so like runs' times can differ severalfold. K-points are counted before symmetry."], "measured": [{"quantity": "volume", "value": 21.8, "conditions": "at an unlisted temperature", "source": "Goh et al., Journal of Solid State Chemistry 160, 195, 2001; COD 1526110"}, {"quantity": "a", "value": 11.579, "conditions": "at an unlisted temperature", "source": "Goh et al., Journal of Solid State Chemistry 160, 195, 2001; COD 1526110"}, {"quantity": "b", "value": 7.299, "conditions": "at an unlisted temperature", "source": "Goh et al., Journal of Solid State Chemistry 160, 195, 2001; COD 1526110"}, {"quantity": "c", "value": 11.072, "conditions": "at an unlisted temperature", "source": "Goh et al., Journal of Solid State Chemistry 160, 195, 2001; COD 1526110"}, {"quantity": "β", "value": 111.3, "conditions": "at an unlisted temperature", "source": "Goh et al., Journal of Solid State Chemistry 160, 195, 2001; COD 1526110"}], "calculated": {"the local density approximation": [{"method": "LDA", "program": "our DFT code", "values": {"volume": 20.46, "a": 11.32, "b": 7.206, "c": 10.808, "β": 111.81}, "minus_measured": {"volume": -1.34, "a": -0.259, "b": -0.093, "c": -0.264, "β": 0.51}, "volume_above_measured_percent": -6.1, "vCPU_hours": 1.4, "longest_run": "Our DFT code, LDA relaxation (40 atoms, 18 k-points, 9 steps): 83 s on 16 vCPUs (Intel Xeon)"}], "GGAs": [{"method": "AM05", "program": "VASP 6.6.1", "values": {"volume": 22.26, "a": 11.898, "b": 7.362, "c": 11.032, "β": 112.85}, "minus_measured": {"volume": 0.46, "a": 0.319, "b": 0.063, "c": -0.04, "β": 1.55}, "volume_above_measured_percent": 2.1}, {"method": "BLYP", "program": "our DFT code", "values": {"volume": 25.0, "a": 12.436, "b": 7.504, "c": 11.415, "β": 110.18}, "minus_measured": {"volume": 3.2, "a": 0.857, "b": 0.205, "c": 0.343, "β": -1.12}, "volume_above_measured_percent": 14.7, "vCPU_hours": 1.9, "longest_run": "Our DFT code, BLYP single point with band energies (40 atoms, 12 k-points, bands at 58 k-points): 2.2 min on 16 vCPUs (Intel Xeon)"}, {"method": "PBE", "program": "VASP 6.6.1", "values": {"volume": 22.95, "a": 11.987, "b": 7.417, "c": 11.176, "β": 112.49}, "minus_measured": {"volume": 1.15, "a": 0.408, "b": 0.118, "c": 0.104, "β": 1.19}, "volume_above_measured_percent": 5.3}, {"method": "PBE", "program": "our DFT code", "values": {"volume": 22.98, "a": 12.006, "b": 7.419, "c": 11.178, "β": 112.57}, "minus_measured": {"volume": 1.18, "a": 0.427, "b": 0.12, "c": 0.106, "β": 1.27}, "volume_above_measured_percent": 5.4, "vCPU_hours": 1.5, "longest_run": "Our DFT code, PBE relaxation (40 atoms, 12 k-points, 11 steps): 2.2 min on 16 vCPUs (Intel Xeon)"}, {"method": "PBEsol", "program": "our DFT code", "values": {"volume": 21.48, "a": 11.589, "b": 7.301, "c": 10.954, "β": 112}, "minus_measured": {"volume": -0.32, "a": 0.01, "b": 0.002, "c": -0.118, "β": 0.7}, "volume_above_measured_percent": -1.4, "vCPU_hours": 0.96, "longest_run": "Our DFT code, PBEsol relaxation (40 atoms, 12 k-points, 9 steps): 63 s on 16 vCPUs (Intel Xeon)"}, {"method": "PBEsol", "program": "VASP 6.6.1", "values": {"volume": 21.51, "a": 11.59, "b": 7.301, "c": 10.954, "β": 111.87}, "minus_measured": {"volume": -0.29, "a": 0.011, "b": 0.002, "c": -0.118, "β": 0.57}, "volume_above_measured_percent": -1.3}, {"method": "revPBE", "program": "our DFT code", "values": {"volume": 24.35, "a": 12.388, "b": 7.493, "c": 11.353, "β": 112.44}, "minus_measured": {"volume": 2.55, "a": 0.809, "b": 0.194, "c": 0.281, "β": 1.14}, "volume_above_measured_percent": 11.7, "vCPU_hours": 1.5, "longest_run": "Our DFT code, revPBE relaxation (40 atoms, 12 k-points, 11 steps): 2.4 min on 16 vCPUs (Intel Xeon)"}, {"method": "RPBE", "program": "our DFT code", "values": {"volume": 24.77, "a": 12.416, "b": 7.51, "c": 11.353, "β": 110.61}, "minus_measured": {"volume": 2.97, "a": 0.837, "b": 0.211, "c": 0.281, "β": -0.69}, "volume_above_measured_percent": 13.6, "vCPU_hours": 2.1, "longest_run": "Our DFT code, RPBE relaxation (40 atoms, 12 k-points, 22 steps): 3.5 min on 16 vCPUs (Intel Xeon)"}], "GGAs with dispersion forces": [{"method": "BEEF-vdW", "program": "VASP 6.6.1", "values": {"volume": 23.0, "a": 11.924, "b": 7.402, "c": 11.189, "β": 111.36}, "minus_measured": {"volume": 1.2, "a": 0.345, "b": 0.103, "c": 0.117, "β": 0.06}, "volume_above_measured_percent": 5.5}, {"method": "optB86b-vdW", "program": "VASP 6.6.1", "values": {"volume": 21.65, "a": 11.554, "b": 7.306, "c": 11.023, "β": 111.49}, "minus_measured": {"volume": -0.15, "a": -0.025, "b": 0.007, "c": -0.049, "β": 0.19}, "volume_above_measured_percent": -0.7}, {"method": "optB88-vdW", "program": "VASP 6.6.1", "values": {"volume": 22.0, "a": 11.628, "b": 7.332, "c": 11.088, "β": 111.44}, "minus_measured": {"volume": 0.2, "a": 0.049, "b": 0.033, "c": 0.016, "β": 0.14}, "volume_above_measured_percent": 0.9}, {"method": "PBE+D3", "program": "our DFT code", "values": {"volume": 21.17, "a": 11.44, "b": 7.263, "c": 10.956, "β": 111.52}, "minus_measured": {"volume": -0.63, "a": -0.139, "b": -0.036, "c": -0.116, "β": 0.22}, "volume_above_measured_percent": -2.9, "vCPU_hours": 1.5, "longest_run": "Our DFT code, PBE+D3 relaxation (40 atoms, 12 k-points, 8 steps): 2.7 min on 16 vCPUs (Intel Xeon)"}, {"method": "rev-vdW-DF2", "program": "VASP 6.6.1", "values": {"volume": 21.72, "a": 11.584, "b": 7.309, "c": 11.032, "β": 111.57}, "minus_measured": {"volume": -0.08, "a": 0.005, "b": 0.01, "c": -0.04, "β": 0.27}, "volume_above_measured_percent": -0.4}, {"method": "revPBE+D3", "program": "our DFT code", "values": {"volume": 20.62, "a": 11.302, "b": 7.194, "c": 10.894, "β": 111.35}, "minus_measured": {"volume": -1.18, "a": -0.277, "b": -0.105, "c": -0.178, "β": 0.05}, "volume_above_measured_percent": -5.4, "vCPU_hours": 1.4, "longest_run": "Our DFT code, revPBE+D3 relaxation (40 atoms, 12 k-points, 8 steps): 1.7 min on 16 vCPUs (Intel Xeon)"}, {"method": "rVV10", "program": "VASP 6.6.1", "values": {"volume": 22.2, "a": 11.641, "b": 7.342, "c": 11.137, "β": 111.1}, "minus_measured": {"volume": 0.4, "a": 0.062, "b": 0.043, "c": 0.065, "β": -0.2}, "volume_above_measured_percent": 1.8}, {"method": "vdW-DF-cx", "program": "VASP 6.6.1", "values": {"volume": 21.48, "a": 11.514, "b": 7.299, "c": 10.99, "β": 111.52}, "minus_measured": {"volume": -0.32, "a": -0.065, "b": 0.0, "c": -0.082, "β": 0.22}, "volume_above_measured_percent": -1.4}, {"method": "vdW-DF2", "program": "VASP 6.6.1", "values": {"volume": 23.82, "a": 11.985, "b": 7.46, "c": 11.367, "β": 110.34}, "minus_measured": {"volume": 2.02, "a": 0.406, "b": 0.161, "c": 0.295, "β": -0.96}, "volume_above_measured_percent": 9.3}, {"method": "vdW-DF3-opt2", "program": "VASP 6.6.1", "values": {"volume": 21.5, "a": 11.526, "b": 7.294, "c": 11.007, "β": 111.66}, "minus_measured": {"volume": -0.3, "a": -0.053, "b": -0.005, "c": -0.065, "β": 0.36}, "volume_above_measured_percent": -1.4}], "meta-GGAs": [{"method": "LAK", "program": "VASP 6.6.1", "values": {"volume": 22.72, "a": 11.775, "b": 7.368, "c": 11.229, "β": 111.13}, "minus_measured": {"volume": 0.92, "a": 0.196, "b": 0.069, "c": 0.157, "β": -0.17}, "volume_above_measured_percent": 4.2}, {"method": "MS2", "program": "VASP 6.6.1", "values": {"volume": 22.2, "a": 11.812, "b": 7.329, "c": 11.111, "β": 112.6}, "minus_measured": {"volume": 0.4, "a": 0.233, "b": 0.03, "c": 0.039, "β": 1.3}, "volume_above_measured_percent": 1.9}, {"method": "OFR2", "program": "VASP 6.6.1", "values": {"volume": 21.59, "a": 11.589, "b": 7.299, "c": 10.999, "β": 111.81}, "minus_measured": {"volume": -0.21, "a": 0.01, "b": 0.0, "c": -0.073, "β": 0.51}, "volume_above_measured_percent": -0.9}, {"method": "revTPSS", "program": "VASP 6.6.1", "values": {"volume": 22.27, "a": 11.797, "b": 7.382, "c": 11.081, "β": 112.6}, "minus_measured": {"volume": 0.47, "a": 0.218, "b": 0.083, "c": 0.009, "β": 1.3}, "volume_above_measured_percent": 2.2}, {"method": "r²SCAN", "program": "our DFT code", "values": {"volume": 22.29, "a": 11.722, "b": 7.356, "c": 11.123, "β": 111.6}, "minus_measured": {"volume": 0.49, "a": 0.143, "b": 0.057, "c": 0.051, "β": 0.3}, "volume_above_measured_percent": 2.3, "vCPU_hours": 0.6, "longest_run": "Our DFT code, r²SCAN single point with band energies (40 atoms, 12 k-points, bands at 51 k-points): 49 s on 16 vCPUs (AMD EPYC)"}, {"method": "r²SCAN", "program": "VASP 6.6.1", "values": {"volume": 22.28, "a": 11.732, "b": 7.359, "c": 11.121, "β": 111.87}, "minus_measured": {"volume": 0.48, "a": 0.153, "b": 0.06, "c": 0.049, "β": 0.57}, "volume_above_measured_percent": 2.2}, {"method": "r²SCAN+D3", "program": "our DFT code", "values": {"volume": 21.55, "a": 11.512, "b": 7.295, "c": 11.025, "β": 111.44}, "minus_measured": {"volume": -0.25, "a": -0.067, "b": -0.004, "c": -0.047, "β": 0.14}, "volume_above_measured_percent": -1.2, "vCPU_hours": 0.74, "longest_run": "Our DFT code, r²SCAN+D3 single point (40 atoms, 12 k-points, spin-polarised): 34 s on 16 vCPUs (Intel Xeon)"}, {"method": "r²SCAN+D4", "program": "our DFT code", "values": {"volume": 21.78, "a": 11.578, "b": 7.314, "c": 11.055, "β": 111.48}, "minus_measured": {"volume": -0.02, "a": -0.001, "b": 0.015, "c": -0.017, "β": 0.18}, "volume_above_measured_percent": -0.1, "vCPU_hours": 0.78, "longest_run": "Our DFT code, r²SCAN+D4 single point with band energies (40 atoms, 12 k-points, bands at 51 k-points): 46 s on 16 vCPUs (Intel Xeon)"}, {"method": "r²SCAN+rVV10", "program": "our DFT code", "values": {"volume": 21.67, "a": 11.541, "b": 7.304, "c": 11.045, "β": 111.41}, "minus_measured": {"volume": -0.13, "a": -0.038, "b": 0.005, "c": -0.027, "β": 0.11}, "volume_above_measured_percent": -0.6, "vCPU_hours": 0.85, "longest_run": "Our DFT code, r²SCAN+rVV10 single point with band energies (40 atoms, 12 k-points, bands at 51 k-points): 60 s on 16 vCPUs (Intel Xeon)"}, {"method": "r²SCAN-L", "program": "VASP 6.6.1", "values": {"volume": 22.11, "a": 11.696, "b": 7.341, "c": 11.096, "β": 111.86}, "minus_measured": {"volume": 0.31, "a": 0.117, "b": 0.042, "c": 0.024, "β": 0.56}, "volume_above_measured_percent": 1.4}, {"method": "SCAN", "program": "VASP 6.6.1", "values": {"volume": 22.02, "a": 11.661, "b": 7.316, "c": 11.097, "β": 111.49}, "minus_measured": {"volume": 0.22, "a": 0.082, "b": 0.017, "c": 0.025, "β": 0.19}, "volume_above_measured_percent": 1.0}], "hybrid functionals": [{"method": "B3LYP", "program": "our DFT code", "values": {"volume": 24.14, "a": 12.254, "b": 7.434, "c": 11.334, "β": 110.73}, "minus_measured": {"volume": 2.34, "a": 0.675, "b": 0.135, "c": 0.262, "β": -0.57}, "volume_above_measured_percent": 10.8, "vCPU_hours": 19, "longest_run": "Our DFT code, B3LYP relaxation (40 atoms, 9 k-points, 12 steps): 28 min on 32 vCPUs (Intel Xeon)"}, {"method": "HSE06", "program": "our DFT code", "values": {"volume": 22.6, "a": 11.926, "b": 7.377, "c": 11.131, "β": 112.61}, "minus_measured": {"volume": 0.8, "a": 0.347, "b": 0.078, "c": 0.059, "β": 1.31}, "volume_above_measured_percent": 3.7, "vCPU_hours": 7.5, "longest_run": "Our DFT code, HSE06 relaxation (40 atoms, 9 k-points, 9 steps): 8.2 min on 32 vCPUs (AMD EPYC)"}, {"method": "HSE06+D3", "program": "our DFT code", "values": {"volume": 20.69, "a": 11.331, "b": 7.21, "c": 10.886, "β": 111.5}, "minus_measured": {"volume": -1.11, "a": -0.248, "b": -0.089, "c": -0.186, "β": 0.2}, "volume_above_measured_percent": -5.1, "vCPU_hours": 11, "longest_run": "Our DFT code, HSE06+D3 relaxation (40 atoms, 9 k-points, 8 steps): 12 min on 32 vCPUs (Intel Xeon)"}, {"method": "HSEsol", "program": "our DFT code", "values": {"volume": 21.57, "a": 11.621, "b": 7.293, "c": 10.98, "β": 111.98}, "minus_measured": {"volume": -0.23, "a": 0.042, "b": -0.006, "c": -0.092, "β": 0.68}, "volume_above_measured_percent": -1.0, "vCPU_hours": 13, "longest_run": "Our DFT code, HSEsol relaxation (40 atoms, 9 k-points, 9 steps): 17 min on 32 vCPUs (Intel Xeon)"}, {"method": "PBE0", "program": "our DFT code", "values": {"volume": 22.55, "a": 11.901, "b": 7.373, "c": 11.131, "β": 112.54}, "minus_measured": {"volume": 0.75, "a": 0.322, "b": 0.074, "c": 0.059, "β": 1.24}, "volume_above_measured_percent": 3.5, "vCPU_hours": 19, "longest_run": "Our DFT code, PBE0 relaxation (40 atoms, 9 k-points, 10 steps): 23 min on 32 vCPUs (Intel Xeon)"}, {"method": "r²SCAN0", "program": "our DFT code", "values": {"volume": 22.17, "a": 11.708, "b": 7.338, "c": 11.108, "β": 111.69}, "minus_measured": {"volume": 0.37, "a": 0.129, "b": 0.039, "c": 0.036, "β": 0.39}, "volume_above_measured_percent": 1.7, "vCPU_hours": 8.4, "longest_run": "Our DFT code, r²SCAN0 relaxation (40 atoms, 9 k-points, 5 steps): 9.5 min on 32 vCPUs (Intel Xeon)"}, {"method": "r²SCANh", "program": "our DFT code", "values": {"volume": 22.25, "a": 11.717, "b": 7.349, "c": 11.117, "β": 111.63}, "minus_measured": {"volume": 0.45, "a": 0.138, "b": 0.05, "c": 0.045, "β": 0.33}, "volume_above_measured_percent": 2.1, "vCPU_hours": 8.7, "longest_run": "Our DFT code, r²SCANh relaxation (40 atoms, 9 k-points, 5 steps): 11 min on 32 vCPUs (Intel Xeon)"}]}, "without_a_value": [{"methods": ["HSE06 in VASP"], "why": "Our set-up doesn't run it."}, {"methods": ["r²SCAN in ABINIT"], "why": "Our set-up doesn't run it."}]}